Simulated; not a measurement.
{"formula": "PbWO4", "space_group": "I4_1/a", "property": "cell", "units": {"volume": "Å³ per atom", "a": "Å", "c": "Å"}, "notes": ["The measured volume is a single paper's, mostly at room temperature, and other papers' can differ from it by 1 or 2%.", "A calculated cell leaves out zero-point and thermal expansion, unless its method names them.", "The starting structure is a measured one from the Crystallography Open Database, with 12 atoms in the primitive cell.", "The ground states with a U are in PBE+U (U = 6.2 eV on W).", "A method without structure_from relaxed the crystal itself. Its time sums all of its runs on this crystal, with any search of magnetic orders. A method with structure_from starts from that ground state, whose runs its time leaves out, and so does one with relaxed_again_from, which then relaxes the crystal by its own method. Runs on elements and free atoms, which many crystals share, are mostly left out too. Machines differ, so like runs' times can differ severalfold. K-points are counted before symmetry."], "caution": "Some of these results are doubtful; see the notes after them.", "measured": [{"quantity": "volume", "value": 14.81, "conditions": "at 290 K", "source": "Chipaux et al., Journal of Alloys and Compounds, 2001; COD 9009813"}, {"quantity": "a", "value": 5.432, "conditions": "at 290 K", "source": "Chipaux et al., Journal of Alloys and Compounds, 2001; COD 9009813"}, {"quantity": "c", "value": 12.048, "conditions": "at 290 K", "source": "Chipaux et al., Journal of Alloys and Compounds, 2001; COD 9009813"}], "calculated": {"learned potentials": [{"method": "PET-MAD (a learned potential that was trained on r²SCAN), at its own relaxed structure and not DFT's", "program": "UPET 0.3.1; MACE 0.3.16; ASE 3.30", "calculation": "a look by learned potentials", "values": {"volume": 14.97}, "minus_measured": {"volume": 0.16}, "vCPU_hours": 1.0, "longest_run": "The learned potentials MACE-MPA-0, PET-MAD, PET-OMat and PET-OMATPES, relaxation in each (48 atoms): 2.4 min on 4 vCPUs (AMD EPYC)", "time_is_shared_with": ["PET-OMATPES"]}, {"method": "PET-OMATPES (a learned potential that was trained on r²SCAN), at its own relaxed structure and not DFT's", "program": "UPET 0.3.1; MACE 0.3.16; ASE 3.30", "calculation": "a look by learned potentials", "values": {"volume": 15.11}, "minus_measured": {"volume": 0.3}, "vCPU_hours": 1.0, "longest_run": "The learned potentials MACE-MPA-0, PET-MAD, PET-OMat and PET-OMATPES, relaxation in each (48 atoms): 2.4 min on 4 vCPUs (AMD EPYC)", "time_is_shared_with": ["PET-MAD"]}], "the local density approximation": [{"method": "LDA", "program": "our DFT code", "values": {"volume": 14.17, "a": 5.399, "c": 11.668}, "minus_measured": {"volume": -0.64, "a": -0.033, "c": -0.38}, "volume_above_measured_percent": -4.3, "vCPU_hours": 0.097, "longest_run": "Our DFT code, LDA relaxation (12 atoms, 75 k-points, 7 steps): 50 s on 4 vCPUs (Intel Xeon)"}], "GGAs": [{"method": "AM05", "program": "VASP 6.6.1", "values": {"volume": 15.09, "a": 5.482, "c": 12.049}, "minus_measured": {"volume": 0.28, "a": 0.05, "c": 0.001}, "volume_above_measured_percent": 1.9}, {"method": "BLYP", "program": "our DFT code", "values": {"volume": 16.34, "a": 5.607, "c": 12.478}, "minus_measured": {"volume": 1.53, "a": 0.175, "c": 0.43}, "volume_above_measured_percent": 10.3, "vCPU_hours": 0.16, "longest_run": "Our DFT code, BLYP relaxation (12 atoms, 75 k-points, 12 steps): 97 s on 4 vCPUs (Intel Xeon)"}, {"method": "PBE", "program": "VASP 6.6.1", "values": {"volume": 15.7, "a": 5.541, "c": 12.27}, "minus_measured": {"volume": 0.89, "a": 0.109, "c": 0.222}, "volume_above_measured_percent": 6.0}, {"method": "PBE", "program": "our DFT code", "values": {"volume": 15.68, "a": 5.539, "c": 12.268}, "minus_measured": {"volume": 0.87, "a": 0.107, "c": 0.22}, "volume_above_measured_percent": 5.9, "vCPU_hours": 0.061, "longest_run": "Our DFT code, PBE relaxation (12 atoms, 75 k-points, 11 steps): 20 s on 4 vCPUs (Intel Xeon)"}, {"method": "PBEsol", "program": "our DFT code", "values": {"volume": 14.81, "a": 5.458, "c": 11.936}, "minus_measured": {"volume": 0.0, "a": 0.026, "c": -0.112}, "volume_above_measured_percent": 0.0, "vCPU_hours": 0.13, "longest_run": "Our DFT code, PBEsol relaxation (12 atoms, 75 k-points, 7 steps): 59 s on 4 vCPUs (Intel Xeon)"}, {"method": "PBEsol", "program": "VASP 6.6.1", "values": {"volume": 14.84, "a": 5.461, "c": 11.943}, "minus_measured": {"volume": 0.03, "a": 0.029, "c": -0.105}, "volume_above_measured_percent": 0.2}, {"method": "revPBE", "program": "our DFT code", "values": {"volume": 16.27, "a": 5.591, "c": 12.489}, "minus_measured": {"volume": 1.46, "a": 0.159, "c": 0.441}, "volume_above_measured_percent": 9.8, "vCPU_hours": 0.086, "longest_run": "Our DFT code, revPBE single point (12 atoms, 75 k-points, spin-polarised): 22 s on 4 vCPUs (Intel Xeon)"}, {"method": "RPBE", "program": "our DFT code", "values": {"volume": 16.48, "a": 5.61, "c": 12.572}, "minus_measured": {"volume": 1.67, "a": 0.178, "c": 0.524}, "volume_above_measured_percent": 11.3, "vCPU_hours": 0.1, "longest_run": "Our DFT code, RPBE relaxation (12 atoms, 75 k-points, 14 steps): 29 s on 4 vCPUs (AMD EPYC)"}, {"method": "PBEsol, at 300 K with vibrations, on the crystal relaxed again in that", "program": "Our DFT code; the learned potential PET-OMAD; the learned potential PET-MAD; the learned potential PET-OMat", "relaxed_again_from": "r²SCAN", "calculation": "quasi-harmonic phonons", "notes": ["Learned potentials only chose its wavevectors and screened its stability."], "values": {"volume": 15.06}, "details": {"volume": "and 14.82 without them"}, "minus_measured": {"volume": 0.25}, "vCPU_hours": 7.1, "longest_run": "Our DFT code, PBEsol single point (24 atoms, 50 k-points): 1.9 min on 4 vCPUs (Intel Xeon)"}], "GGAs with dispersion forces": [{"method": "BEEF-vdW", "program": "VASP 6.6.1", "values": {"volume": 16.01, "a": 5.567, "c": 12.4}, "minus_measured": {"volume": 1.2, "a": 0.135, "c": 0.352}, "volume_above_measured_percent": 8.1}, {"method": "optB86b-vdW", "program": "VASP 6.6.1", "values": {"volume": 15.11, "a": 5.483, "c": 12.06}, "minus_measured": {"volume": 0.3, "a": 0.051, "c": 0.012}, "volume_above_measured_percent": 2.0}, {"method": "optB88-vdW", "program": "VASP 6.6.1", "values": {"volume": 15.29, "a": 5.502, "c": 12.121}, "minus_measured": {"volume": 0.48, "a": 0.07, "c": 0.073}, "volume_above_measured_percent": 3.2}, {"method": "PBE+D3", "program": "our DFT code", "caution": "Some of these results are doubtful; see the notes after them.", "values": {"volume": 15.25, "a": 5.495, "c": 12.123}, "minus_measured": {"volume": 0.44, "a": 0.063, "c": 0.075}, "volume_above_measured_percent": 3.0, "vCPU_hours": 0.087, "longest_run": "Our DFT code, PBE+D3 single point with band energies (12 atoms, 75 k-points, bands at 21 k-points): 17 s on 4 vCPUs (Intel Xeon)"}, {"method": "rev-vdW-DF2", "program": "VASP 6.6.1", "values": {"volume": 15.19, "a": 5.492, "c": 12.086}, "minus_measured": {"volume": 0.38, "a": 0.06, "c": 0.038}, "volume_above_measured_percent": 2.6}, {"method": "rVV10", "program": "VASP 6.6.1", "values": {"volume": 15.47, "a": 5.528, "c": 12.151}, "minus_measured": {"volume": 0.66, "a": 0.096, "c": 0.103}, "volume_above_measured_percent": 4.5}, {"method": "vdW-DF-cx", "program": "VASP 6.6.1", "values": {"volume": 14.93, "a": 5.466, "c": 11.991}, "minus_measured": {"volume": 0.12, "a": 0.034, "c": -0.057}, "volume_above_measured_percent": 0.8}, {"method": "vdW-DF2", "program": "VASP 6.6.1", "values": {"volume": 16.41, "a": 5.617, "c": 12.488}, "minus_measured": {"volume": 1.6, "a": 0.185, "c": 0.44}, "volume_above_measured_percent": 10.8}, {"method": "vdW-DF3-opt2", "program": "VASP 6.6.1", "values": {"volume": 15.08, "a": 5.483, "c": 12.041}, "minus_measured": {"volume": 0.27, "a": 0.051, "c": -0.007}, "volume_above_measured_percent": 1.8}], "meta-GGAs": [{"method": "LAK", "program": "VASP 6.6.1", "values": {"volume": 15.61, "a": 5.54, "c": 12.212}, "minus_measured": {"volume": 0.8, "a": 0.108, "c": 0.164}, "volume_above_measured_percent": 5.4}, {"method": "MS2", "program": "VASP 6.6.1", "values": {"volume": 14.92, "a": 5.464, "c": 11.991}, "minus_measured": {"volume": 0.11, "a": 0.032, "c": -0.057}, "volume_above_measured_percent": 0.7}, {"method": "revTPSS", "program": "VASP 6.6.1", "values": {"volume": 15.09, "a": 5.491, "c": 12.013}, "minus_measured": {"volume": 0.28, "a": 0.059, "c": -0.035}, "volume_above_measured_percent": 1.9}, {"method": "r²SCAN", "program": "our DFT code", "values": {"volume": 15.06, "a": 5.482, "c": 12.029}, "minus_measured": {"volume": 0.25, "a": 0.05, "c": -0.019}, "volume_above_measured_percent": 1.7, "vCPU_hours": 0.2, "longest_run": "Our DFT code, r²SCAN relaxation (12 atoms, 75 k-points, 6 steps): 65 s on 4 vCPUs (Intel Xeon)"}, {"method": "r²SCAN", "program": "VASP 6.6.1", "values": {"volume": 15.09, "a": 5.485, "c": 12.037}, "minus_measured": {"volume": 0.28, "a": 0.053, "c": -0.011}, "volume_above_measured_percent": 1.9}, {"method": "r²SCAN", "program": "ABINIT 10.8.3", "values": {"volume": 15.09, "a": 5.486, "c": 12.036}, "minus_measured": {"volume": 0.28, "a": 0.054, "c": -0.012}, "volume_above_measured_percent": 1.9}, {"method": "r²SCAN+D3", "program": "our DFT code", "caution": "Some of these results are doubtful; see the notes after them.", "values": {"volume": 14.86, "a": 5.462, "c": 11.954}, "minus_measured": {"volume": 0.05, "a": 0.03, "c": -0.094}, "volume_above_measured_percent": 0.3, "vCPU_hours": 0.22, "longest_run": "Our DFT code, r²SCAN+D3 relaxation (12 atoms, 75 k-points, 6 steps): 61 s on 4 vCPUs (Intel Xeon)"}, {"method": "r²SCAN+D4", "program": "our DFT code", "values": {"volume": 15.04, "a": 5.483, "c": 12.008}, "minus_measured": {"volume": 0.23, "a": 0.051, "c": -0.04}, "volume_above_measured_percent": 1.5, "vCPU_hours": 0.11, "longest_run": "Our DFT code, r²SCAN+D4 single point with band energies (12 atoms, 75 k-points, bands at 51 k-points): 22 s on 4 vCPUs (Intel Xeon)"}, {"method": "r²SCAN+rVV10", "program": "our DFT code", "values": {"volume": 14.78, "a": 5.454, "c": 11.924}, "minus_measured": {"volume": -0.03, "a": 0.022, "c": -0.124}, "volume_above_measured_percent": -0.2, "vCPU_hours": 0.53, "longest_run": "Our DFT code, r²SCAN+rVV10 relaxation (12 atoms, 75 k-points, 10 steps): 86 s on 16 vCPUs (Intel Xeon)"}, {"method": "SCAN", "program": "VASP 6.6.1", "values": {"volume": 14.92, "a": 5.462, "c": 12.007}, "minus_measured": {"volume": 0.11, "a": 0.03, "c": -0.041}, "volume_above_measured_percent": 0.8}, {"method": "r²SCAN, at 300 K with vibrations", "program": "Our DFT code; the learned potential PET-OMAD; the learned potential PET-MAD; the learned potential PET-OMat", "structure_from": "r²SCAN", "calculation": "quasi-harmonic phonons", "notes": ["Learned potentials only chose its wavevectors and screened its stability."], "values": {"volume": 15.32}, "details": {"volume": "and 15.06 without them"}, "minus_measured": {"volume": 0.51}, "vCPU_hours": 13, "longest_run": "Our DFT code, r²SCAN single point (24 atoms, 32 k-points): 3.2 min on 4 vCPUs (Intel Xeon)"}], "functionals with a Hubbard U": [{"method": "PBE+U", "program": "our DFT code", "values": {"volume": 15.69, "a": 5.547, "c": 12.235}, "minus_measured": {"volume": 0.88, "a": 0.115, "c": 0.187}, "volume_above_measured_percent": 5.9, "vCPU_hours": 0.092, "longest_run": "Our DFT code, PBE+U relaxation (12 atoms, 75 k-points, 10 steps): 27 s on 4 vCPUs (Intel Xeon)"}], "hybrid functionals": [{"method": "B3LYP", "program": "our DFT code", "values": {"volume": 15.82, "a": 5.559, "c": 12.289}, "minus_measured": {"volume": 1.01, "a": 0.127, "c": 0.241}, "volume_above_measured_percent": 6.8, "vCPU_hours": 1.3, "longest_run": "Our DFT code, B3LYP relaxation (12 atoms, 16 k-points, 7 steps): 2.7 min on 16 vCPUs (Intel Xeon)"}, {"method": "HSE06", "program": "our DFT code", "values": {"volume": 15.27, "a": 5.5, "c": 12.116}, "minus_measured": {"volume": 0.46, "a": 0.068, "c": 0.068}, "volume_above_measured_percent": 3.1, "vCPU_hours": 1.3, "longest_run": "Our DFT code, HSE06 relaxation (12 atoms, 16 k-points, 6 steps): 2.3 min on 16 vCPUs (Intel Xeon)"}, {"method": "HSE06", "program": "VASP 6.6.1", "values": {"volume": 15.23, "a": 5.494, "c": 12.11}, "minus_measured": {"volume": 0.42, "a": 0.062, "c": 0.062}, "volume_above_measured_percent": 2.8}, {"method": "HSE06+D3", "program": "our DFT code", "caution": "Some of these results are doubtful; see the notes after them.", "values": {"volume": 14.72, "a": 5.444, "c": 11.921}, "minus_measured": {"volume": -0.09, "a": 0.012, "c": -0.127}, "volume_above_measured_percent": -0.6, "vCPU_hours": 0.82, "longest_run": "Our DFT code, r²SCAN+rVV10 relaxation (12 atoms, 75 k-points, 10 steps): 86 s on 16 vCPUs (Intel Xeon)"}, {"method": "HSEsol", "program": "our DFT code", "values": {"volume": 14.65, "a": 5.441, "c": 11.881}, "minus_measured": {"volume": -0.16, "a": 0.009, "c": -0.167}, "volume_above_measured_percent": -1.1, "vCPU_hours": 1.1, "longest_run": "Our DFT code, HSEsol relaxation (12 atoms, 16 k-points, 6 steps): 2.9 min on 16 vCPUs (Intel Xeon)"}, {"method": "PBE0", "program": "our DFT code", "values": {"volume": 15.25, "a": 5.498, "c": 12.105}, "minus_measured": {"volume": 0.44, "a": 0.066, "c": 0.057}, "volume_above_measured_percent": 2.9, "vCPU_hours": 1.3, "longest_run": "Our DFT code, PBE0 relaxation (12 atoms, 16 k-points, 6 steps): 2.9 min on 16 vCPUs (Intel Xeon)"}, {"method": "r²SCAN0", "program": "our DFT code", "values": {"volume": 14.9, "a": 5.465, "c": 11.973}, "minus_measured": {"volume": 0.09, "a": 0.033, "c": -0.075}, "volume_above_measured_percent": 0.6, "vCPU_hours": 0.8, "longest_run": "Our DFT code, r²SCAN0 single point with band energies (12 atoms, 32 k-points, bands at 3 k-points): 77 s on 16 vCPUs (Intel Xeon)"}, {"method": "r²SCANh", "program": "our DFT code", "values": {"volume": 15.0, "a": 5.476, "c": 12.008}, "minus_measured": {"volume": 0.19, "a": 0.044, "c": -0.04}, "volume_above_measured_percent": 1.3, "vCPU_hours": 0.92, "longest_run": "Our DFT code, r²SCANh relaxation (12 atoms, 16 k-points, 4 steps): 96 s on 16 vCPUs (Intel Xeon)"}], "quantum Monte Carlo and coupled clusters": [{"method": "AFQMC", "program": "Our DFT code; VASP 6.6.1", "structure_from": "r²SCAN", "calculation": "AFQMC on the volume", "qualified_as": {"volume": "in a supercell of 12 atoms, carried to the infinite crystal by the RPA"}, "uncertainty_of_the_calculation": {"volume": 0.5}, "notes": ["Our DFT code calculated the energy by auxiliary-field quantum Monte Carlo (AFQMC) at 13.63, 15.06 and 16.64 Å³ per atom, in a supercell of 12 atoms at one k-point, with a basis made from PBEsol's orbitals. VASP carried it to the infinite crystal by the random-phase approximation (RPA) on Hartree–Fock orbitals. The cell's shape changes as it does under a slight pressure in r²SCAN. At each volume, r²SCAN relaxed the atoms."], "values": {"volume": 14.93}, "minus_measured": {"volume": 0.12}, "notes_on_the_results": {"notes": ["No volume for a crystal with W was among our tests of AFQMC, so the error may be larger."]}}]}, "without_a_value": [{"methods": ["r²SCAN-L in VASP"], "why": "Our set-up doesn't run it."}, {"methods": ["OFR2 in VASP"], "why": "Our set-up doesn't run it."}], "notes_on_the_results": {"notes_on_several_methods": [{"methods": ["PBE+D3", "revPBE+D3", "r²SCAN+D3", "HSE06+D3"], "note": "D3's coefficients change steeply with this crystal's size, which may have given it a false cell, energy, modulus or magnetic order."}]}}